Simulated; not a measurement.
{"formula": "CrSi2", "space_group": "P6_222", "property": "cell", "units": {"volume": "Å³ per atom", "a": "Å", "c": "Å"}, "notes": ["The measured volume is a single paper's, mostly at room temperature, and other papers' can differ from it by 1 or 2%.", "A calculated cell leaves out zero-point and thermal expansion, unless its method names them.", "The starting structure is a measured one from the Crystallography Open Database, with 9 atoms in the primitive cell.", "A method without structure_from relaxed the crystal itself. Its time sums all of its runs on this crystal, with any search of magnetic orders. A method with structure_from starts from that ground state, whose runs its time leaves out, and so does one with relaxed_again_from, which then relaxes the crystal by its own method. Runs on elements and free atoms, which many crystals share, are mostly left out too. Machines differ, so like runs' times can differ severalfold. K-points are counted before symmetry."], "measured": [{"quantity": "volume", "value": 11.95, "conditions": "at an unlisted temperature", "source": "Arkiv foer Kemi, Mineralogi och Geologi, A 11, 1, 1934; COD 1010033", "remark": "Cells that old were often given in kX units, and so may be 0.2% too short."}, {"quantity": "a", "value": 4.422, "conditions": "at an unlisted temperature", "source": "Arkiv foer Kemi, Mineralogi och Geologi, A 11, 1, 1934; COD 1010033"}, {"quantity": "c", "value": 6.351, "conditions": "at an unlisted temperature", "source": "Arkiv foer Kemi, Mineralogi och Geologi, A 11, 1, 1934; COD 1010033"}], "calculated": {"learned potentials": [{"method": "MACE-MPA-0 (a learned potential that was trained on PBE), at its own relaxed structure and not DFT's", "program": "UPET 0.3.1; MACE 0.3.16; ASE 3.30", "calculation": "a look by learned potentials", "values": {"volume": 11.9}, "minus_measured": {"volume": -0.05}, "vCPU_hours": 0.28, "longest_run": "The learned potentials MACE-MPA-0, PET-MAD, PET-OMat and PET-OMATPES, relaxation in each (22 atoms): 37 s on 4 vCPUs (AMD EPYC)", "time_is_shared_with": ["PET-OMATPES", "PET-OMat"]}, {"method": "PET-OMat (a learned potential that was trained on PBE), at its own relaxed structure and not DFT's", "program": "UPET 0.3.1; MACE 0.3.16; ASE 3.30", "calculation": "a look by learned potentials", "values": {"volume": 11.87}, "minus_measured": {"volume": -0.08}, "vCPU_hours": 0.28, "longest_run": "The learned potentials MACE-MPA-0, PET-MAD, PET-OMat and PET-OMATPES, relaxation in each (22 atoms): 37 s on 4 vCPUs (AMD EPYC)", "time_is_shared_with": ["PET-OMATPES", "MACE-MPA-0"]}, {"method": "PET-OMATPES (a learned potential that was trained on r²SCAN), at its own relaxed structure and not DFT's", "program": "UPET 0.3.1; MACE 0.3.16; ASE 3.30", "calculation": "a look by learned potentials", "values": {"volume": 11.59}, "minus_measured": {"volume": -0.36}, "vCPU_hours": 0.28, "longest_run": "The learned potentials MACE-MPA-0, PET-MAD, PET-OMat and PET-OMATPES, relaxation in each (22 atoms): 37 s on 4 vCPUs (AMD EPYC)", "time_is_shared_with": ["PET-OMat", "MACE-MPA-0"]}], "the local density approximation": [{"method": "LDA", "program": "our DFT code", "values": {"volume": 11.34, "a": 4.335, "c": 6.27}, "minus_measured": {"volume": -0.61, "a": -0.087, "c": -0.081}, "volume_above_measured_percent": -5.1, "vCPU_hours": 0.25, "longest_run": "Our DFT code, LDA single point (18 atoms, 256 k-points, spin-polarised, light settings): 19 s on 16 vCPUs (AMD EPYC)"}], "GGAs": [{"method": "AM05", "program": "VASP 6.6.1", "values": {"volume": 11.52, "a": 4.358, "c": 6.305}, "minus_measured": {"volume": -0.43, "a": -0.064, "c": -0.046}, "volume_above_measured_percent": -3.6}, {"method": "BLYP", "program": "our DFT code", "values": {"volume": 12.44, "a": 4.483, "c": 6.433}, "minus_measured": {"volume": 0.49, "a": 0.061, "c": 0.082}, "volume_above_measured_percent": 4.1, "vCPU_hours": 0.38, "longest_run": "Our DFT code, BLYP single point (18 atoms, 192 k-points, spin-polarised, light settings): 32 s on 16 vCPUs (Intel Xeon)"}, {"method": "PBE", "program": "VASP 6.6.1", "values": {"volume": 11.89, "a": 4.407, "c": 6.362}, "minus_measured": {"volume": -0.06, "a": -0.015, "c": 0.011}, "volume_above_measured_percent": -0.5}, {"method": "PBE", "program": "our DFT code", "values": {"volume": 11.89, "a": 4.406, "c": 6.363}, "minus_measured": {"volume": -0.06, "a": -0.016, "c": 0.012}, "volume_above_measured_percent": -0.5, "vCPU_hours": 0.049, "longest_run": "Our DFT code, PBE single point with band energies (9 atoms, 245 k-points, bands at 111 k-points): 13 s on 4 vCPUs (AMD EPYC)"}, {"method": "PBEsol", "program": "our DFT code", "values": {"volume": 11.58, "a": 4.366, "c": 6.315}, "minus_measured": {"volume": -0.37, "a": -0.056, "c": -0.036}, "volume_above_measured_percent": -3.1, "vCPU_hours": 0.047, "longest_run": "Our DFT code, PBEsol single point with band energies (9 atoms, 245 k-points, bands at 111 k-points): 10 s on 4 vCPUs (AMD EPYC)"}, {"method": "PBEsol", "program": "VASP 6.6.1", "values": {"volume": 11.6, "a": 4.368, "c": 6.321}, "minus_measured": {"volume": -0.35, "a": -0.054, "c": -0.03}, "volume_above_measured_percent": -2.9}, {"method": "revPBE", "program": "our DFT code", "values": {"volume": 12.03, "a": 4.425, "c": 6.387}, "minus_measured": {"volume": 0.08, "a": 0.003, "c": 0.036}, "volume_above_measured_percent": 0.7, "vCPU_hours": 0.048, "longest_run": "Our DFT code, revPBE single point with band energies (9 atoms, 245 k-points, bands at 111 k-points): 11 s on 4 vCPUs (AMD EPYC)"}, {"method": "RPBE", "program": "our DFT code", "values": {"volume": 12.09, "a": 4.431, "c": 6.397}, "minus_measured": {"volume": 0.14, "a": 0.009, "c": 0.046}, "volume_above_measured_percent": 1.1, "vCPU_hours": 0.049, "longest_run": "Our DFT code, RPBE single point with band energies (9 atoms, 245 k-points, bands at 111 k-points): 10 s on 4 vCPUs (AMD EPYC)"}], "GGAs with dispersion forces": [{"method": "BEEF-vdW", "program": "VASP 6.6.1", "values": {"volume": 11.81, "a": 4.397, "c": 6.348}, "minus_measured": {"volume": -0.14, "a": -0.025, "c": -0.003}, "volume_above_measured_percent": -1.2}, {"method": "optB86b-vdW", "program": "VASP 6.6.1", "values": {"volume": 11.82, "a": 4.398, "c": 6.349}, "minus_measured": {"volume": -0.13, "a": -0.024, "c": -0.002}, "volume_above_measured_percent": -1.1}, {"method": "optB88-vdW", "program": "VASP 6.6.1", "values": {"volume": 12.01, "a": 4.427, "c": 6.371}, "minus_measured": {"volume": 0.06, "a": 0.005, "c": 0.02}, "volume_above_measured_percent": 0.5}, {"method": "PBE+D3", "program": "our DFT code", "values": {"volume": 11.46, "a": 4.351, "c": 6.294}, "minus_measured": {"volume": -0.49, "a": -0.071, "c": -0.057}, "volume_above_measured_percent": -4.1, "vCPU_hours": 0.046, "longest_run": "Our DFT code, PBE+D3 single point with band energies (9 atoms, 245 k-points, bands at 111 k-points): 10 s on 4 vCPUs (AMD EPYC)"}, {"method": "rev-vdW-DF2", "program": "VASP 6.6.1", "values": {"volume": 11.83, "a": 4.4, "c": 6.35}, "minus_measured": {"volume": -0.12, "a": -0.022, "c": -0.001}, "volume_above_measured_percent": -1.0}, {"method": "revPBE+D3", "program": "our DFT code", "values": {"volume": 11.21, "a": 4.317, "c": 6.253}, "minus_measured": {"volume": -0.74, "a": -0.105, "c": -0.098}, "volume_above_measured_percent": -6.2, "vCPU_hours": 0.056, "longest_run": "Our DFT code, revPBE+D3 single point with band energies (9 atoms, 245 k-points, bands at 124 k-points): 13 s on 4 vCPUs (AMD EPYC)"}, {"method": "rVV10", "program": "VASP 6.6.1", "values": {"volume": 11.98, "a": 4.419, "c": 6.373}, "minus_measured": {"volume": 0.03, "a": -0.003, "c": 0.022}, "volume_above_measured_percent": 0.2}, {"method": "vdW-DF-cx", "program": "VASP 6.6.1", "values": {"volume": 11.72, "a": 4.384, "c": 6.337}, "minus_measured": {"volume": -0.23, "a": -0.038, "c": -0.014}, "volume_above_measured_percent": -1.9}, {"method": "vdW-DF2", "program": "VASP 6.6.1", "values": {"volume": 12.51, "a": 4.493, "c": 6.443}, "minus_measured": {"volume": 0.56, "a": 0.071, "c": 0.092}, "volume_above_measured_percent": 4.7}, {"method": "vdW-DF3-opt2", "program": "VASP 6.6.1", "values": {"volume": 11.8, "a": 4.396, "c": 6.344}, "minus_measured": {"volume": -0.15, "a": -0.026, "c": -0.007}, "volume_above_measured_percent": -1.3}], "meta-GGAs": [{"method": "LAK", "program": "VASP 6.6.1", "values": {"volume": 11.73, "a": 4.386, "c": 6.335}, "minus_measured": {"volume": -0.22, "a": -0.036, "c": -0.016}, "volume_above_measured_percent": -1.9}, {"method": "MS2", "program": "VASP 6.6.1", "values": {"volume": 11.61, "a": 4.378, "c": 6.294}, "minus_measured": {"volume": -0.34, "a": -0.044, "c": -0.057}, "volume_above_measured_percent": -2.8}, {"method": "OFR2", "program": "VASP 6.6.1", "values": {"volume": 11.58, "a": 4.366, "c": 6.316}, "minus_measured": {"volume": -0.37, "a": -0.056, "c": -0.035}, "volume_above_measured_percent": -3.1}, {"method": "revTPSS", "program": "VASP 6.6.1", "values": {"volume": 11.55, "a": 4.363, "c": 6.309}, "minus_measured": {"volume": -0.4, "a": -0.059, "c": -0.042}, "volume_above_measured_percent": -3.3}, {"method": "r²SCAN", "program": "our DFT code", "values": {"volume": 11.58, "a": 4.365, "c": 6.314}, "minus_measured": {"volume": -0.37, "a": -0.057, "c": -0.037}, "volume_above_measured_percent": -3.1, "vCPU_hours": 0.057, "longest_run": "Our DFT code, r²SCAN single point with band energies (9 atoms, 245 k-points, bands at 111 k-points): 11 s on 4 vCPUs (AMD EPYC)"}, {"method": "r²SCAN", "program": "VASP 6.6.1", "values": {"volume": 11.58, "a": 4.365, "c": 6.314}, "minus_measured": {"volume": -0.37, "a": -0.057, "c": -0.037}, "volume_above_measured_percent": -3.1}, {"method": "r²SCAN", "program": "ABINIT 10.8.3", "values": {"volume": 11.55, "a": 4.362, "c": 6.31}, "minus_measured": {"volume": -0.4, "a": -0.06, "c": -0.041}, "volume_above_measured_percent": -3.3}, {"method": "r²SCAN+D3", "program": "our DFT code", "values": {"volume": 11.39, "a": 4.341, "c": 6.283}, "minus_measured": {"volume": -0.56, "a": -0.081, "c": -0.068}, "volume_above_measured_percent": -4.7, "vCPU_hours": 0.061, "longest_run": "Our DFT code, r²SCAN+D3 single point (9 atoms, 486 k-points): 11 s on 4 vCPUs (AMD EPYC)"}, {"method": "r²SCAN+D4", "program": "our DFT code", "values": {"volume": 11.46, "a": 4.35, "c": 6.295}, "minus_measured": {"volume": -0.49, "a": -0.072, "c": -0.056}, "volume_above_measured_percent": -4.1, "vCPU_hours": 0.059, "longest_run": "Our DFT code, r²SCAN+D4 single point with band energies (9 atoms, 245 k-points, bands at 111 k-points): 13 s on 4 vCPUs (AMD EPYC)"}, {"method": "r²SCAN+rVV10", "program": "our DFT code", "values": {"volume": 11.53, "a": 4.359, "c": 6.306}, "minus_measured": {"volume": -0.42, "a": -0.063, "c": -0.045}, "volume_above_measured_percent": -3.5, "vCPU_hours": 0.066, "longest_run": "Our DFT code, r²SCAN+rVV10 single point with band energies (9 atoms, 245 k-points, bands at 111 k-points): 13 s on 4 vCPUs (AMD EPYC)"}, {"method": "r²SCAN-L", "program": "VASP 6.6.1", "values": {"volume": 11.68, "a": 4.38, "c": 6.329}, "minus_measured": {"volume": -0.27, "a": -0.042, "c": -0.022}, "volume_above_measured_percent": -2.2}, {"method": "SCAN", "program": "VASP 6.6.1", "values": {"volume": 11.54, "a": 4.368, "c": 6.288}, "minus_measured": {"volume": -0.41, "a": -0.054, "c": -0.063}, "volume_above_measured_percent": -3.4}], "hybrid functionals": [{"method": "B3LYP", "program": "our DFT code", "values": {"volume": 11.85, "a": 4.408, "c": 6.337}, "minus_measured": {"volume": -0.1, "a": -0.014, "c": -0.014}, "volume_above_measured_percent": -0.8, "vCPU_hours": 0.99, "longest_run": "Our DFT code, B3LYP single point (9 atoms, 100 k-points, spin-polarised): 88 s on 16 vCPUs (AMD EPYC)"}, {"method": "HSE06", "program": "our DFT code", "values": {"volume": 11.44, "a": 4.35, "c": 6.28}, "minus_measured": {"volume": -0.51, "a": -0.072, "c": -0.071}, "volume_above_measured_percent": -4.3, "vCPU_hours": 1.3, "longest_run": "Our DFT code, HSE06 single point (9 atoms, 100 k-points, spin-polarised): 2.8 min on 16 vCPUs (AMD EPYC)"}, {"method": "HSE06+D3", "program": "our DFT code", "values": {"volume": 10.98, "a": 4.29, "c": 6.203}, "minus_measured": {"volume": -0.97, "a": -0.132, "c": -0.148}, "volume_above_measured_percent": -8.1, "vCPU_hours": 1.2, "longest_run": "Our DFT code, HSE06+D3 single point (9 atoms, 100 k-points, spin-polarised): 2.0 min on 16 vCPUs (Intel Xeon)"}, {"method": "HSEsol", "program": "our DFT code", "values": {"volume": 11.24, "a": 4.324, "c": 6.249}, "minus_measured": {"volume": -0.71, "a": -0.098, "c": -0.102}, "volume_above_measured_percent": -5.9, "vCPU_hours": 1.7, "longest_run": "Our DFT code, HSEsol single point (9 atoms, 100 k-points, spin-polarised): 2.3 min on 16 vCPUs (AMD EPYC)"}, {"method": "PBE0", "program": "our DFT code", "values": {"volume": 11.41, "a": 4.346, "c": 6.276}, "minus_measured": {"volume": -0.54, "a": -0.076, "c": -0.075}, "volume_above_measured_percent": -4.5, "vCPU_hours": 0.84, "longest_run": "Our DFT code, PBE0 single point (9 atoms, 100 k-points, spin-polarised): 70 s on 16 vCPUs (AMD EPYC)"}, {"method": "r²SCAN0", "program": "our DFT code", "values": {"volume": 11.24, "a": 4.324, "c": 6.251}, "minus_measured": {"volume": -0.71, "a": -0.098, "c": -0.1}, "volume_above_measured_percent": -5.9, "vCPU_hours": 1.8, "longest_run": "Our DFT code, r²SCAN0 single point (9 atoms, 100 k-points, spin-polarised): 3.4 min on 16 vCPUs (Intel Xeon)"}, {"method": "r²SCANh", "program": "our DFT code", "values": {"volume": 11.43, "a": 4.347, "c": 6.288}, "minus_measured": {"volume": -0.52, "a": -0.075, "c": -0.063}, "volume_above_measured_percent": -4.3, "vCPU_hours": 0.99, "longest_run": "Our DFT code, r²SCANh single point (9 atoms, 100 k-points, spin-polarised): 92 s on 16 vCPUs (AMD EPYC)"}]}, "without_a_value": [{"methods": ["PBE+U in our DFT code"], "why": "Our set-up doesn't run it: PBE+U's Hubbard U and elements' energies were fitted to oxides, and don't hold in an alloy."}]}